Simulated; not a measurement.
{"formula": "Co3Sn2S2", "space_group": "R-3m", "property": "magnetic order and moments", "units": {"net spin moment": "μB per formula unit", "spin moment of Co": "μB"}, "notes": ["A real order can be non-collinear, or repeat over a longer distance than any of the few arrangements that are calculated.", "A measured moment includes the orbital part, which a calculation without spin–orbit coupling leaves out.", "An ordered moment that is measured by neutrons includes the orbital part, and in an antiferromagnet is lowered by zero-point fluctuations of the spins, while a calculated one is the spin within a sphere.", "An atom's calculated moment is the spin within a sphere whose radius is about 0.4 of its shortest bond. That isn't what is measured: in an ionic crystal it leaves out part of the ion's spin, a tenth in one test. So no difference from a measured moment is worked out.", "The measured volume is a single paper's, mostly at room temperature, and other papers' can differ from it by 1 or 2%.", "A hybrid's magnetic order is among a few collinear orders from r²SCAN's search.", "A ground state's net spin moment is of the spins alone.", "A ground state's spin moment of Co is of the spin within an atomic sphere.", "A ground state's magnetic order is among collinear orders.", "The starting structure is a measured one from the Crystallography Open Database, with 7 atoms in the primitive cell.", "The ground states with a U are in PBE+U (U = 3.32 eV on Co).", "Each ground state has the lowest of a few collinear magnetic orders, which needn't be the real crystal's.", "A method without structure_from relaxed the crystal itself. Its time sums all of its runs on this crystal, with any search of magnetic orders. A method with structure_from starts from that ground state, whose runs its time leaves out, and so does one with relaxed_again_from, which then relaxes the crystal by its own method. Runs on elements and free atoms, which many crystals share, are mostly left out too. Machines differ, so like runs' times can differ severalfold. K-points are counted before symmetry."], "notes_on_several_methods": [{"methods": ["LDA", "AM05", "BLYP", "PBE", "PBEsol", "revPBE", "RPBE", "BEEF-vdW", "optB86b-vdW", "optB88-vdW", "PBE+D3", "rev-vdW-DF2", "revPBE+D3", "rVV10", "vdW-DF-cx", "vdW-DF2", "vdW-DF3-opt2", "LAK", "MS2", "OFR2", "r²SCAN", "r²SCAN+D3", "r²SCAN+D4", "r²SCAN+rVV10"], "note": "The ground state's runs didn't search the filling of the open d or f shell, so a state of lower energy, perhaps with a gap, may have been missed."}], "measured": [{"quantity": "magnetic order", "value": "ferromagnetic", "conditions": "at 15 K, by neutron diffraction and polarimetry, on a single crystal", "source": "Soh et al., arXiv:2110.00475, 2021"}, {"quantity": "net moment", "value": 0.9, "conditions": "roughly, at 2 K, by SQUID magnetometry, on a single crystal", "source": "Thakur et al., arXiv:2002.05062, 2020"}, {"quantity": "ordered moment of Co", "value": 0.28, "conditions": "roughly, at 8 K, by neutron diffraction, on co-aligned single crystals", "source": "Liu et al., arXiv:2006.07339, 2020"}], "calculated": {"the local density approximation": [{"method": "LDA", "program": "our DFT code", "qualified_as": {"magnetic order": "undecided"}, "values": {"magnetic order": "ferromagnetic", "net spin moment": 0.79, "spin moment of Co": 0.26}, "minus_measured": {"net spin moment": -0.11}, "volume_above_measured_percent": -6.3, "vCPU_hours": 0.65, "longest_run": "Our DFT code, LDA single point with band energies (7 atoms, 1,024 k-points, bands at 209 k-points, spin-polarised): 35 s on 16 vCPUs (Intel Xeon)"}], "GGAs": [{"method": "AM05", "program": "VASP 6.6.1", "values": {"magnetic order": "ferromagnetic", "net spin moment": 0.93, "spin moment of Co": 0.31}, "minus_measured": {"net spin moment": 0.03}, "volume_above_measured_percent": -4.0}, {"method": "BLYP", "program": "our DFT code", "values": {"magnetic order": "ferromagnetic", "net spin moment": 1.0, "spin moment of Co": 0.37}, "minus_measured": {"net spin moment": 0.1}, "volume_above_measured_percent": 10.1, "vCPU_hours": 1.1, "longest_run": "Our DFT code, BLYP single point (7 atoms, 7×7×7 k-mesh, spin-polarised, light settings): 52 s on 4 vCPUs (Intel Xeon)"}, {"method": "PBE", "program": "our DFT code", "values": {"magnetic order": "ferromagnetic", "net spin moment": 1.0, "spin moment of Co": 0.36}, "minus_measured": {"net spin moment": 0.1}, "volume_above_measured_percent": 1.6, "vCPU_hours": 0.69, "longest_run": "Our DFT code, PBE single point (7 atoms, 7×7×7 k-mesh, spin-polarised, light settings): 46 s on 4 vCPUs (Intel Xeon)"}, {"method": "PBEsol", "program": "our DFT code", "values": {"magnetic order": "ferromagnetic", "net spin moment": 0.99, "spin moment of Co": 0.34}, "minus_measured": {"net spin moment": 0.09}, "volume_above_measured_percent": -3.5, "vCPU_hours": 0.88, "longest_run": "Our DFT code, PBEsol single point (7 atoms, 7×7×7 k-mesh, spin-polarised, light settings): 42 s on 4 vCPUs (Intel Xeon)"}, {"method": "revPBE", "program": "our DFT code", "values": {"magnetic order": "ferromagnetic", "net spin moment": 1.0, "spin moment of Co": 0.37}, "minus_measured": {"net spin moment": 0.1}, "volume_above_measured_percent": 3.7, "vCPU_hours": 0.76, "longest_run": "Our DFT code, revPBE single point (7 atoms, 7×7×7 k-mesh, spin-polarised, light settings): 46 s on 4 vCPUs (Intel Xeon)"}, {"method": "RPBE", "program": "our DFT code", "values": {"magnetic order": "ferromagnetic", "net spin moment": 1.0, "spin moment of Co": 0.37}, "minus_measured": {"net spin moment": 0.1}, "volume_above_measured_percent": 4.6, "vCPU_hours": 1.1, "longest_run": "Our DFT code, RPBE single point (7 atoms, 7×7×7 k-mesh, spin-polarised, light settings): 47 s on 4 vCPUs (Intel Xeon)"}], "GGAs with dispersion forces": [{"method": "BEEF-vdW", "program": "VASP 6.6.1", "values": {"magnetic order": "ferromagnetic", "net spin moment": 1.0, "spin moment of Co": 0.38}, "minus_measured": {"net spin moment": 0.1}, "volume_above_measured_percent": 3.4}, {"method": "optB86b-vdW", "program": "VASP 6.6.1", "values": {"magnetic order": "ferromagnetic", "net spin moment": 1.0, "spin moment of Co": 0.35}, "minus_measured": {"net spin moment": 0.1}, "volume_above_measured_percent": -0.9}, {"method": "optB88-vdW", "program": "VASP 6.6.1", "values": {"magnetic order": "ferromagnetic", "net spin moment": 1.0, "spin moment of Co": 0.35}, "minus_measured": {"net spin moment": 0.1}, "volume_above_measured_percent": 1.9}, {"method": "PBE+D3", "program": "our DFT code", "values": {"magnetic order": "ferromagnetic", "net spin moment": 1.0, "spin moment of Co": 0.35}, "minus_measured": {"net spin moment": 0.1}, "volume_above_measured_percent": -2.6, "vCPU_hours": 0.86, "longest_run": "Our DFT code, PBE+D3 single point (14 atoms, 200 k-points, spin-polarised, light settings): 44 s on 16 vCPUs (Intel Xeon)"}, {"method": "rev-vdW-DF2", "program": "VASP 6.6.1", "values": {"magnetic order": "ferromagnetic", "net spin moment": 1.0, "spin moment of Co": 0.35}, "minus_measured": {"net spin moment": 0.1}, "volume_above_measured_percent": -0.4}, {"method": "revPBE+D3", "program": "our DFT code", "values": {"magnetic order": "ferromagnetic", "net spin moment": 1.0, "spin moment of Co": 0.35}, "minus_measured": {"net spin moment": 0.1}, "volume_above_measured_percent": -4.3, "vCPU_hours": 0.78, "longest_run": "Our DFT code, revPBE+D3 single point (7 atoms, 7×7×7 k-mesh, spin-polarised, light settings): 45 s on 4 vCPUs (Intel Xeon)"}, {"method": "rVV10", "program": "VASP 6.6.1", "values": {"magnetic order": "ferromagnetic", "net spin moment": 1.0, "spin moment of Co": 0.36}, "minus_measured": {"net spin moment": 0.1}, "volume_above_measured_percent": 4.5}, {"method": "vdW-DF-cx", "program": "VASP 6.6.1", "values": {"magnetic order": "ferromagnetic", "net spin moment": 1.0, "spin moment of Co": 0.34}, "minus_measured": {"net spin moment": 0.1}, "volume_above_measured_percent": -2.7}, {"method": "vdW-DF2", "program": "VASP 6.6.1", "values": {"magnetic order": "ferromagnetic", "net spin moment": 1.0, "spin moment of Co": 0.38}, "minus_measured": {"net spin moment": 0.1}, "volume_above_measured_percent": 14.4}, {"method": "vdW-DF3-opt2", "program": "VASP 6.6.1", "values": {"magnetic order": "ferromagnetic", "net spin moment": 1.0, "spin moment of Co": 0.35}, "minus_measured": {"net spin moment": 0.1}, "volume_above_measured_percent": -0.9}], "meta-GGAs": [{"method": "LAK", "program": "VASP 6.6.1", "values": {"magnetic order": "ferromagnetic", "net spin moment": 4.08, "spin moment of Co": 1.58}, "minus_measured": {"net spin moment": 3.18}, "volume_above_measured_percent": 12.1}, {"method": "MS2", "program": "VASP 6.6.1", "qualified_as": {"magnetic order": "undecided"}, "notes": ["In our tests on magnetic metals, MS2's runs in VASP on one structure settled in states up to 0.17 eV per atom apart."], "values": {"magnetic order": "ferromagnetic", "net spin moment": 1.0, "spin moment of Co": 0.42}, "minus_measured": {"net spin moment": 0.1}, "volume_above_measured_percent": 0.0}, {"method": "OFR2", "program": "VASP 6.6.1", "values": {"magnetic order": "ferromagnetic", "net spin moment": 1.0, "spin moment of Co": 0.38}, "minus_measured": {"net spin moment": 0.1}, "volume_above_measured_percent": -2.3}, {"method": "r²SCAN", "program": "our DFT code", "qualified_as": {"magnetic order": "undecided"}, "values": {"magnetic order": "ferromagnetic", "net spin moment": 1.0, "spin moment of Co": 0.44}, "minus_measured": {"net spin moment": 0.1}, "volume_above_measured_percent": -0.7, "vCPU_hours": 1.1, "H100_GPU_hours": 0.001, "longest_run": "Our DFT code, r²SCAN single point (7 atoms, 7×7×7 k-mesh, spin-polarised, light settings): 2.0 min on 4 vCPUs (Intel Xeon Platinum 8259CL)"}, {"method": "r²SCAN", "program": "VASP 6.6.1", "qualified_as": {"magnetic order": "undecided"}, "values": {"magnetic order": "ferromagnetic", "net spin moment": 1.0, "spin moment of Co": 0.44}, "minus_measured": {"net spin moment": 0.1}, "volume_above_measured_percent": -0.7}, {"method": "r²SCAN+D3", "program": "our DFT code", "values": {"magnetic order": "ferromagnetic", "net spin moment": 1.0, "spin moment of Co": 0.43}, "minus_measured": {"net spin moment": 0.1}, "volume_above_measured_percent": -2.5, "vCPU_hours": 1.4, "longest_run": "Our DFT code, r²SCAN+D3 single point (7 atoms, 7×7×7 k-mesh, spin-polarised, light settings): 97 s on 4 vCPUs (Intel Xeon)"}, {"method": "r²SCAN+D4", "program": "our DFT code", "values": {"magnetic order": "ferromagnetic", "net spin moment": 1.0, "spin moment of Co": 0.43}, "minus_measured": {"net spin moment": 0.1}, "volume_above_measured_percent": -1.9, "vCPU_hours": 2.0, "longest_run": "Our DFT code, r²SCAN+D4 single point (7 atoms, 7×7×7 k-mesh, spin-polarised, light settings): 99 s on 4 vCPUs (Intel Xeon)"}, {"method": "r²SCAN+rVV10", "program": "our DFT code", "values": {"magnetic order": "ferromagnetic", "net spin moment": 1.0, "spin moment of Co": 0.43}, "minus_measured": {"net spin moment": 0.1}, "volume_above_measured_percent": -2.1, "vCPU_hours": 3.3, "longest_run": "Our DFT code, r²SCAN+rVV10 relaxation (14 atoms, 200 k-points, spin-polarised, 4 steps): 2.3 min on 16 vCPUs (Intel Xeon)"}], "functionals with a Hubbard U": [{"method": "PBE+U", "program": "our DFT code", "values": {"magnetic order": "ferromagnetic", "net spin moment": 3.08, "spin moment of Co": 1.23}, "minus_measured": {"net spin moment": 2.18}, "volume_above_measured_percent": 8.8, "vCPU_hours": 1.8, "longest_run": "Our DFT code, PBE+U search for the lowest filling of the orbitals (7 atoms, 16 k-points, spin-polarised, light settings): 82 s on 4 vCPUs (Intel Xeon)"}], "hybrid functionals": [{"method": "B3LYP", "program": "our DFT code", "values": {"magnetic order": "ferromagnetic", "net spin moment": 3.0, "spin moment of Co": 1.27}, "minus_measured": {"net spin moment": 2.1}, "volume_above_measured_percent": 13.2, "vCPU_hours": 24, "H100_GPU_hours": 0.001, "longest_run": "Our DFT code, B3LYP relaxation (14 atoms, 64 k-points, spin-polarised, 6 steps): 54 min on 16 vCPUs (Intel Xeon)"}, {"method": "HSE06", "program": "our DFT code", "qualified_as": {"magnetic order": "undecided"}, "values": {"magnetic order": "ferromagnetic", "net spin moment": 3.0, "spin moment of Co": 1.29}, "minus_measured": {"net spin moment": 2.1}, "volume_above_measured_percent": 5.3, "vCPU_hours": 19, "H100_GPU_hours": 0.001, "longest_run": "Our DFT code, HSE06 relaxation (14 atoms, 64 k-points, spin-polarised, 7 steps): 20 min on 16 vCPUs (Intel Xeon)"}, {"method": "HSE06+D3", "program": "our DFT code", "values": {"magnetic order": "ferromagnetic", "net spin moment": 3.0, "spin moment of Co": 1.23}, "minus_measured": {"net spin moment": 2.1}, "volume_above_measured_percent": -1.1, "vCPU_hours": 34, "longest_run": "Our DFT code, HSE06+D3 relaxation (14 atoms, 64 k-points, spin-polarised, 8 steps): 76 min on 16 vCPUs (Intel Xeon)"}, {"method": "HSEsol", "program": "our DFT code", "qualified_as": {"magnetic order": "undecided"}, "values": {"magnetic order": "ferromagnetic", "net spin moment": 3.0, "spin moment of Co": 1.22}, "minus_measured": {"net spin moment": 2.1}, "volume_above_measured_percent": 0.2, "vCPU_hours": 17, "H100_GPU_hours": 0.001, "longest_run": "Our DFT code, HSEsol relaxation (14 atoms, 64 k-points, spin-polarised, 7 steps): 27 min on 16 vCPUs (Intel Xeon)"}, {"method": "PBE0", "program": "our DFT code", "qualified_as": {"magnetic order": "undecided"}, "values": {"magnetic order": "ferromagnetic", "net spin moment": 3.0, "spin moment of Co": 1.28}, "minus_measured": {"net spin moment": 2.1}, "volume_above_measured_percent": 4.9, "vCPU_hours": 19, "H100_GPU_hours": 0.001, "longest_run": "Our DFT code, PBE0 relaxation (14 atoms, 64 k-points, spin-polarised, 7 steps): 26 min on 16 vCPUs (Intel Xeon)"}, {"method": "r²SCAN0", "program": "our DFT code", "qualified_as": {"magnetic order": "undecided"}, "values": {"magnetic order": "ferromagnetic", "net spin moment": 3.0, "spin moment of Co": 1.4}, "minus_measured": {"net spin moment": 2.1}, "volume_above_measured_percent": 6.5, "vCPU_hours": 34, "H100_GPU_hours": 0.001, "longest_run": "Our DFT code, r²SCAN0 relaxation (14 atoms, 64 k-points, spin-polarised, 6 steps): 60 min on 16 vCPUs (Intel Xeon)"}, {"method": "r²SCANh", "program": "our DFT code", "values": {"magnetic order": "ferromagnetic", "net spin moment": 3.0, "spin moment of Co": 1.21}, "minus_measured": {"net spin moment": 2.1}, "volume_above_measured_percent": 3.9, "vCPU_hours": 17, "H100_GPU_hours": 0.001, "longest_run": "Our DFT code, r²SCANh relaxation (14 atoms, 64 k-points, spin-polarised, 4 steps): 20 min on 16 vCPUs (Intel Xeon)"}]}, "without_a_value": [{"methods": ["SCAN in VASP"], "why": "Our set-up doesn't run it."}, {"methods": ["revTPSS in VASP"], "why": "Our set-up doesn't run it."}]}